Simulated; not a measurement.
{"formula": "CePt", "space_group": "Cmcm", "property": "cell", "units": {"volume": "Å³ per atom", "a": "Å", "b": "Å", "c": "Å"}, "notes": ["The measured volume is a single paper's, mostly at room temperature, and other papers' can differ from it by 1 or 2%.", "A calculated cell leaves out zero-point and thermal expansion, unless its method names them.", "The starting structure is a measured one from the Crystallography Open Database, with 4 atoms in the primitive cell.", "Each ground state has the lowest of a few collinear magnetic orders, which needn't be the real crystal's.", "A method without structure_from relaxed the crystal itself. Its time sums all of its runs on this crystal, with any search of magnetic orders. A method with structure_from starts from that ground state, whose runs its time leaves out, and so does one with relaxed_again_from, which then relaxes the crystal by its own method. Runs on elements and free atoms, which many crystals share, are mostly left out too. Machines differ, so like runs' times can differ severalfold. K-points are counted before symmetry."], "measured": [{"quantity": "volume", "value": 23.78, "conditions": "at an unlisted temperature", "source": "Blanco et al., Journal of Magnetism and Magnetic Materials 108, 51, 1992; COD 1539783"}, {"quantity": "a", "value": 3.884, "conditions": "at an unlisted temperature", "source": "Blanco et al., Journal of Magnetism and Magnetic Materials 108, 51, 1992; COD 1539783"}, {"quantity": "b", "value": 10.845, "conditions": "at an unlisted temperature", "source": "Blanco et al., Journal of Magnetism and Magnetic Materials 108, 51, 1992; COD 1539783"}, {"quantity": "c", "value": 4.516, "conditions": "at an unlisted temperature", "source": "Blanco et al., Journal of Magnetism and Magnetic Materials 108, 51, 1992; COD 1539783"}], "calculated": {"learned potentials": [{"method": "MACE-MPA-0 (a learned potential that was trained on PBE), at its own relaxed structure and not DFT's", "program": "UPET 0.3.1; MACE 0.3.16; ASE 3.30", "calculation": "a look by learned potentials", "values": {"volume": 23.62}, "minus_measured": {"volume": -0.16}, "vCPU_hours": 0.36, "longest_run": "The learned potentials MACE-MPA-0, PET-OMat and PET-OMATPES, relaxation in each (36 atoms): 70 s on 4 vCPUs (AMD EPYC)", "time_is_shared_with": ["PET-OMATPES", "PET-OMat"]}, {"method": "PET-OMat (a learned potential that was trained on PBE), at its own relaxed structure and not DFT's", "program": "UPET 0.3.1; MACE 0.3.16; ASE 3.30", "calculation": "a look by learned potentials", "values": {"volume": 23.6}, "minus_measured": {"volume": -0.18}, "vCPU_hours": 0.36, "longest_run": "The learned potentials MACE-MPA-0, PET-OMat and PET-OMATPES, relaxation in each (36 atoms): 70 s on 4 vCPUs (AMD EPYC)", "time_is_shared_with": ["PET-OMATPES", "MACE-MPA-0"]}, {"method": "PET-OMATPES (a learned potential that was trained on r²SCAN), at its own relaxed structure and not DFT's", "program": "UPET 0.3.1; MACE 0.3.16; ASE 3.30", "calculation": "a look by learned potentials", "values": {"volume": 24.13}, "minus_measured": {"volume": 0.35}, "vCPU_hours": 0.36, "longest_run": "The learned potentials MACE-MPA-0, PET-OMat and PET-OMATPES, relaxation in each (36 atoms): 70 s on 4 vCPUs (AMD EPYC)", "time_is_shared_with": ["PET-OMat", "MACE-MPA-0"]}], "the local density approximation": [{"method": "LDA", "program": "our DFT code", "values": {"volume": 22.0, "a": 3.777, "b": 10.845, "c": 4.297}, "minus_measured": {"volume": -1.78, "a": -0.107, "b": 0.0, "c": -0.219}, "volume_above_measured_percent": -7.5, "magnetic_order": "ferromagnetic, undecided", "vCPU_hours": 3.6, "longest_run": "Our DFT code, LDA relaxation (4 atoms, 480 k-points, spin-polarised, 8 steps): 3.2 min on 4 vCPUs (Intel Xeon)"}], "GGAs": [{"method": "AM05", "program": "VASP 6.6.1", "values": {"volume": 22.47, "a": 3.789, "b": 10.921, "c": 4.344}, "minus_measured": {"volume": -1.31, "a": -0.095, "b": 0.076, "c": -0.172}, "volume_above_measured_percent": -5.5, "magnetic_order": "ferromagnetic, undecided"}, {"method": "BLYP", "program": "our DFT code", "values": {"volume": 25.57, "a": 3.983, "b": 11.525, "c": 4.456}, "minus_measured": {"volume": 1.79, "a": 0.099, "b": 0.68, "c": -0.06}, "volume_above_measured_percent": 7.5, "magnetic_order": "antiferromagnetic, undecided", "vCPU_hours": 34, "longest_run": "Our DFT code, BLYP single point (16 atoms, 576 k-points, spin-polarised): 19 min on 32 vCPUs (AMD EPYC)"}, {"method": "PBE", "program": "VASP 6.6.1", "values": {"volume": 23.7, "a": 3.86, "b": 11.133, "c": 4.412}, "minus_measured": {"volume": -0.08, "a": -0.024, "b": 0.288, "c": -0.104}, "volume_above_measured_percent": -0.3, "magnetic_order": "ferromagnetic, undecided"}, {"method": "PBE", "program": "our DFT code", "values": {"volume": 23.69, "a": 3.861, "b": 11.135, "c": 4.408}, "minus_measured": {"volume": -0.09, "a": -0.023, "b": 0.29, "c": -0.108}, "volume_above_measured_percent": -0.4, "magnetic_order": "ferromagnetic, undecided", "vCPU_hours": 3.7, "longest_run": "Our DFT code, PBE relaxation (4 atoms, 2,160 k-points, spin-polarised, 6 steps): 3.1 min on 16 vCPUs (Intel Xeon)"}, {"method": "PBEsol", "program": "our DFT code", "values": {"volume": 22.51, "a": 3.796, "b": 10.933, "c": 4.339}, "minus_measured": {"volume": -1.27, "a": -0.088, "b": 0.088, "c": -0.177}, "volume_above_measured_percent": -5.3, "magnetic_order": "ferromagnetic, undecided", "vCPU_hours": 3.3, "longest_run": "Our DFT code, PBEsol relaxation (4 atoms, 400 k-points, spin-polarised, 7 steps): 4.2 min on 4 vCPUs (Intel Xeon)"}, {"method": "PBEsol", "program": "VASP 6.6.1", "values": {"volume": 22.51, "a": 3.795, "b": 10.933, "c": 4.34}, "minus_measured": {"volume": -1.27, "a": -0.089, "b": 0.088, "c": -0.176}, "volume_above_measured_percent": -5.3, "magnetic_order": "ferromagnetic, undecided"}, {"method": "revPBE", "program": "our DFT code", "values": {"volume": 24.16, "a": 3.887, "b": 11.212, "c": 4.436}, "minus_measured": {"volume": 0.38, "a": 0.003, "b": 0.367, "c": -0.08}, "volume_above_measured_percent": 1.6, "magnetic_order": "ferromagnetic, undecided", "vCPU_hours": 2.6, "longest_run": "Our DFT code, revPBE single point (8 atoms, 160 k-points, spin-polarised, light settings): 2.1 min on 4 vCPUs (Intel Xeon)"}, {"method": "RPBE", "program": "our DFT code", "values": {"volume": 24.36, "a": 3.899, "b": 11.258, "c": 4.441}, "minus_measured": {"volume": 0.58, "a": 0.015, "b": 0.413, "c": -0.075}, "volume_above_measured_percent": 2.5, "magnetic_order": "antiferromagnetic", "vCPU_hours": 5.4, "longest_run": "Our DFT code, RPBE relaxation (4 atoms, 420 k-points, spin-polarised, 6 steps): 3.5 min on 4 vCPUs (Intel Xeon)"}], "GGAs with dispersion forces": [{"method": "optB86b-vdW", "program": "VASP 6.6.1", "values": {"volume": 23.13, "a": 3.824, "b": 11.021, "c": 4.391}, "minus_measured": {"volume": -0.65, "a": -0.06, "b": 0.176, "c": -0.125}, "volume_above_measured_percent": -2.7, "magnetic_order": "ferromagnetic, undecided"}, {"method": "PBE+D3", "program": "our DFT code", "values": {"volume": 22.74, "a": 3.794, "b": 10.955, "c": 4.377}, "minus_measured": {"volume": -1.04, "a": -0.09, "b": 0.11, "c": -0.139}, "volume_above_measured_percent": -4.4, "magnetic_order": "ferromagnetic, undecided", "vCPU_hours": 1.9, "longest_run": "Our DFT code, PBE+D3 single point (8 atoms, 210 k-points, spin-polarised, light settings): 1.9 min on 4 vCPUs (Intel Xeon)"}, {"method": "rev-vdW-DF2", "program": "VASP 6.6.1", "values": {"volume": 23.22, "a": 3.831, "b": 11.039, "c": 4.393}, "minus_measured": {"volume": -0.56, "a": -0.053, "b": 0.194, "c": -0.123}, "volume_above_measured_percent": -2.3, "magnetic_order": "ferromagnetic, undecided"}, {"method": "revPBE+D3", "program": "our DFT code", "values": {"volume": 22.39, "a": 3.759, "b": 10.892, "c": 4.374}, "minus_measured": {"volume": -1.39, "a": -0.125, "b": 0.047, "c": -0.142}, "volume_above_measured_percent": -5.9, "magnetic_order": "ferromagnetic, undecided", "vCPU_hours": 3.1, "longest_run": "Our DFT code, revPBE+D3 single point (8 atoms, 210 k-points, spin-polarised, light settings): 4.3 min on 4 vCPUs (Intel Xeon)"}, {"method": "rVV10", "program": "VASP 6.6.1", "values": {"volume": 24.61, "a": 3.903, "b": 11.243, "c": 4.488}, "minus_measured": {"volume": 0.83, "a": 0.019, "b": 0.398, "c": -0.028}, "volume_above_measured_percent": 3.5, "magnetic_order": "ferromagnetic, undecided"}, {"method": "vdW-DF-cx", "program": "VASP 6.6.1", "values": {"volume": 22.7, "a": 3.796, "b": 10.942, "c": 4.373}, "minus_measured": {"volume": -1.08, "a": -0.088, "b": 0.097, "c": -0.143}, "volume_above_measured_percent": -4.5, "magnetic_order": "ferromagnetic"}, {"method": "vdW-DF3-opt2", "program": "VASP 6.6.1", "values": {"volume": 23.13, "a": 3.827, "b": 11.029, "c": 4.383}, "minus_measured": {"volume": -0.65, "a": -0.057, "b": 0.184, "c": -0.133}, "volume_above_measured_percent": -2.7, "magnetic_order": "ferromagnetic, undecided"}], "meta-GGAs": [{"method": "LAK", "program": "VASP 6.6.1", "values": {"volume": 26.05, "a": 3.991, "b": 11.493, "c": 4.544}, "minus_measured": {"volume": 2.27, "a": 0.107, "b": 0.648, "c": 0.028}, "volume_above_measured_percent": 9.6, "magnetic_order": "ferromagnetic, undecided"}, {"method": "revTPSS", "program": "VASP 6.6.1", "values": {"volume": 22.78, "a": 3.783, "b": 10.943, "c": 4.403}, "minus_measured": {"volume": -1.0, "a": -0.101, "b": 0.098, "c": -0.113}, "volume_above_measured_percent": -4.2, "magnetic_order": "ferromagnetic, undecided"}, {"method": "r²SCAN", "program": "our DFT code", "values": {"volume": 24.11, "a": 3.899, "b": 11.183, "c": 4.423}, "minus_measured": {"volume": 0.33, "a": 0.015, "b": 0.338, "c": -0.093}, "volume_above_measured_percent": 1.4, "magnetic_order": "ferromagnetic, undecided", "vCPU_hours": 6.2, "longest_run": "Our DFT code, r²SCAN relaxation (4 atoms, 2,160 k-points, spin-polarised, 8 steps): 5.3 min on 16 vCPUs (Intel Xeon)"}, {"method": "r²SCAN+D3", "program": "our DFT code", "values": {"volume": 23.62, "a": 3.864, "b": 11.11, "c": 4.401}, "minus_measured": {"volume": -0.16, "a": -0.02, "b": 0.265, "c": -0.115}, "volume_above_measured_percent": -0.7, "magnetic_order": "ferromagnetic", "vCPU_hours": 6.3, "longest_run": "Our DFT code, r²SCAN+D3 relaxation (8 atoms, 1,080 k-points, spin-polarised, 9 steps): 10 min on 16 vCPUs (Intel Xeon)"}, {"method": "r²SCAN+D4", "program": "our DFT code", "values": {"volume": 23.84, "a": 3.88, "b": 11.144, "c": 4.412}, "minus_measured": {"volume": 0.06, "a": -0.004, "b": 0.299, "c": -0.104}, "volume_above_measured_percent": 0.3, "magnetic_order": "ferromagnetic, undecided", "vCPU_hours": 6.4, "longest_run": "Our DFT code, r²SCAN+D4 relaxation (4 atoms, 2,160 k-points, spin-polarised, 8 steps): 7.6 min on 16 vCPUs (Intel Xeon)"}, {"method": "r²SCAN+rVV10", "program": "our DFT code", "values": {"volume": 23.64, "a": 3.867, "b": 11.111, "c": 4.401}, "minus_measured": {"volume": -0.14, "a": -0.017, "b": 0.266, "c": -0.115}, "volume_above_measured_percent": -0.6, "magnetic_order": "ferromagnetic, undecided", "vCPU_hours": 31, "longest_run": "Our DFT code, r²SCAN+rVV10 relaxation (16 atoms, 120 k-points, spin-polarised, 8 steps): 36 min on 32 vCPUs (Intel Xeon)"}, {"method": "SCAN", "program": "VASP 6.6.1", "values": {"volume": 23.15, "a": 3.838, "b": 11.133, "c": 4.334}, "minus_measured": {"volume": -0.63, "a": -0.046, "b": 0.288, "c": -0.182}, "volume_above_measured_percent": -2.7, "magnetic_order": "antiferromagnetic"}], "hybrid functionals": [{"method": "B3LYP", "program": "our DFT code", "values": {"volume": 25.99, "a": 4.024, "b": 11.699, "c": 4.417}, "minus_measured": {"volume": 2.21, "a": 0.14, "b": 0.854, "c": -0.099}, "volume_above_measured_percent": 9.3, "magnetic_order": "antiferromagnetic, undecided", "vCPU_hours": 42, "longest_run": "Our DFT code, B3LYP relaxation (8 atoms, 144 k-points, spin-polarised, 7 steps): 58 min on 16 vCPUs (AMD EPYC)"}, {"method": "HSE06", "program": "our DFT code", "values": {"volume": 24.58, "a": 3.929, "b": 10.949, "c": 4.571}, "minus_measured": {"volume": 0.8, "a": 0.045, "b": 0.104, "c": 0.055}, "volume_above_measured_percent": 3.4, "magnetic_order": "ferromagnetic, undecided", "vCPU_hours": 37, "longest_run": "Our DFT code, HSE06 relaxation (8 atoms, 144 k-points, spin-polarised, 9 steps): 55 min on 16 vCPUs (AMD EPYC)"}, {"method": "HSE06+D3", "program": "our DFT code", "values": {"volume": 23.13, "a": 3.831, "b": 10.72, "c": 4.507}, "minus_measured": {"volume": -0.65, "a": -0.053, "b": -0.125, "c": -0.009}, "volume_above_measured_percent": -2.7, "magnetic_order": "ferromagnetic, undecided", "vCPU_hours": 78, "longest_run": "Our DFT code, HSE06+D3 relaxation (8 atoms, 144 k-points, spin-polarised, 12 steps): 88 min on 16 vCPUs (AMD EPYC)"}, {"method": "HSEsol", "program": "our DFT code", "values": {"volume": 23.8, "a": 3.887, "b": 10.82, "c": 4.529}, "minus_measured": {"volume": 0.02, "a": 0.003, "b": -0.025, "c": 0.013}, "volume_above_measured_percent": 0.1, "magnetic_order": "ferromagnetic, undecided", "vCPU_hours": 39, "longest_run": "Our DFT code, HSEsol relaxation (8 atoms, 144 k-points, spin-polarised, 10 steps): 52 min on 16 vCPUs (Intel Xeon)"}, {"method": "PBE0", "program": "our DFT code", "values": {"volume": 24.63, "a": 3.914, "b": 11.253, "c": 4.474}, "minus_measured": {"volume": 0.85, "a": 0.03, "b": 0.408, "c": -0.042}, "volume_above_measured_percent": 3.6, "magnetic_order": "ferromagnetic, undecided", "vCPU_hours": 38, "longest_run": "Our DFT code, PBE0 single point (8 atoms, 144 k-points, spin-polarised): 42 min on 16 vCPUs (Intel Xeon)"}, {"method": "r²SCAN0", "program": "our DFT code", "values": {"volume": 24.64, "a": 3.92, "b": 11.457, "c": 4.39}, "minus_measured": {"volume": 0.86, "a": 0.036, "b": 0.612, "c": -0.126}, "volume_above_measured_percent": 3.6, "magnetic_order": "antiferromagnetic, undecided", "vCPU_hours": 41, "longest_run": "Our DFT code, r²SCAN0 relaxation (8 atoms, 144 k-points, spin-polarised, 6 steps): 50 min on 16 vCPUs (Intel Xeon)"}, {"method": "r²SCANh", "program": "our DFT code", "values": {"volume": 24.49, "a": 3.925, "b": 11.224, "c": 4.448}, "minus_measured": {"volume": 0.71, "a": 0.041, "b": 0.379, "c": -0.068}, "volume_above_measured_percent": 3.0, "magnetic_order": "ferromagnetic, undecided", "vCPU_hours": 28, "longest_run": "Our DFT code, r²SCANh single point (4 atoms, 288 k-points, spin-polarised): 25 min on 16 vCPUs (Intel Xeon)"}]}, "without_a_value": [{"methods": ["vdW-DF2 in VASP", "optB88-vdW in VASP", "MS2 in VASP"], "why": "It gave no result. The electrons settled in another state when the bands were calculated."}, {"methods": ["r²SCAN in ABINIT"], "why": "Our set-up doesn't run it."}, {"methods": ["r²SCAN-L in VASP", "OFR2 in VASP"], "why": "It gave no result. The electrons did not reach self-consistency."}]}